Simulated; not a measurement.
{"formula": "HoPt3", "space_group": "Pm-3m", "property": "cell", "units": {"volume": "Å³ per atom", "a": "Å"}, "notes": ["The measured volume is a single paper's, mostly at room temperature, and other papers' can differ from it by 1 or 2%.", "A calculated cell leaves out zero-point and thermal expansion, unless its method names them.", "The starting structure is a measured one from the Crystallography Open Database, with 4 atoms in the primitive cell.", "Our PAW files hold the 4f electrons of Ho in the core, as those of a trivalent ion, so its 4f moments and levels are left out unless a method treats that shell by name.", "A method without structure_from relaxed the crystal itself. Its time sums all of its runs on this crystal, with any search of magnetic orders. A method with structure_from starts from that ground state, whose runs its time leaves out, and so does one with relaxed_again_from, which then relaxes the crystal by its own method. Runs on elements and free atoms, which many crystals share, are mostly left out too. Machines differ, so like runs' times can differ severalfold. K-points are counted before symmetry."], "measured": [{"quantity": "volume", "value": 16.71, "conditions": "at an unlisted temperature", "source": "Moriarty et al., Acta Crystallographica 19, 285, 1965; COD 2310228"}, {"quantity": "a", "value": 4.058, "conditions": "at an unlisted temperature", "source": "Moriarty et al., Acta Crystallographica 19, 285, 1965; COD 2310228"}], "calculated": {"learned potentials": [{"method": "MACE-MPA-0 (a learned potential that was trained on PBE), at its own relaxed structure and not DFT's", "program": "UPET 0.3.1; MACE 0.3.16; ASE 3.30", "calculation": "a look by learned potentials", "values": {"volume": 17.55}, "minus_measured": {"volume": 0.84}, "vCPU_hours": 0.13, "longest_run": "The learned potentials MACE-MPA-0, PET-MAD, PET-OMat and PET-OMATPES, relaxation in each (1 atom): 28 s on 4 vCPUs (AMD EPYC)", "time_is_shared_with": ["PET-OMat"]}, {"method": "PET-OMat (a learned potential that was trained on PBE), at its own relaxed structure and not DFT's", "program": "UPET 0.3.1; MACE 0.3.16; ASE 3.30", "calculation": "a look by learned potentials", "values": {"volume": 17.31}, "minus_measured": {"volume": 0.6}, "vCPU_hours": 0.13, "longest_run": "The learned potentials MACE-MPA-0, PET-MAD, PET-OMat and PET-OMATPES, relaxation in each (1 atom): 28 s on 4 vCPUs (AMD EPYC)", "time_is_shared_with": ["MACE-MPA-0"]}], "the local density approximation": [{"method": "LDA", "program": "our DFT code", "values": {"volume": 16.17, "a": 4.015}, "minus_measured": {"volume": -0.54, "a": -0.043}, "volume_above_measured_percent": -3.2, "vCPU_hours": 0.071, "longest_run": "Our DFT code, LDA relaxation (4 atoms, 3,456 k-points, 4 steps): 26 s on 4 vCPUs (Intel Xeon)"}], "GGAs": [{"method": "AM05", "program": "VASP 6.6.1", "values": {"volume": 16.48, "a": 4.039}, "minus_measured": {"volume": -0.23, "a": -0.019}, "volume_above_measured_percent": -1.4}, {"method": "BLYP", "program": "our DFT code", "values": {"volume": 18.42, "a": 4.192}, "minus_measured": {"volume": 1.71, "a": 0.134}, "volume_above_measured_percent": 10.3, "vCPU_hours": 0.31, "longest_run": "Our DFT code, BLYP single point (8 atoms, 216 k-points, spin-polarised, light settings): 49 s on 4 vCPUs (Intel Xeon)"}, {"method": "PBE", "program": "VASP 6.6.1", "values": {"volume": 17.34, "a": 4.108}, "minus_measured": {"volume": 0.63, "a": 0.05}, "volume_above_measured_percent": 3.8}, {"method": "PBE", "program": "our DFT code", "values": {"volume": 17.33, "a": 4.108}, "minus_measured": {"volume": 0.62, "a": 0.05}, "volume_above_measured_percent": 3.7, "vCPU_hours": 0.078, "longest_run": "Our DFT code, PBE relaxation (4 atoms, 3,456 k-points, 4 steps): 25 s on 4 vCPUs (Intel Xeon)"}, {"method": "PBEsol", "program": "our DFT code", "values": {"volume": 16.56, "a": 4.046}, "minus_measured": {"volume": -0.15, "a": -0.012}, "volume_above_measured_percent": -0.9, "vCPU_hours": 0.079, "longest_run": "Our DFT code, PBEsol relaxation (4 atoms, 3,456 k-points, 4 steps): 25 s on 4 vCPUs (Intel Xeon)"}, {"method": "PBEsol", "program": "VASP 6.6.1", "values": {"volume": 16.57, "a": 4.047}, "minus_measured": {"volume": -0.14, "a": -0.011}, "volume_above_measured_percent": -0.8}, {"method": "revPBE", "program": "our DFT code", "values": {"volume": 17.61, "a": 4.13}, "minus_measured": {"volume": 0.9, "a": 0.072}, "volume_above_measured_percent": 5.4, "vCPU_hours": 0.11, "longest_run": "Our DFT code, revPBE relaxation (4 atoms, 3,456 k-points, 4 steps): 58 s on 4 vCPUs (Intel Xeon)"}, {"method": "RPBE", "program": "our DFT code", "values": {"volume": 17.72, "a": 4.139}, "minus_measured": {"volume": 1.01, "a": 0.081}, "volume_above_measured_percent": 6.1, "vCPU_hours": 0.07, "longest_run": "Our DFT code, RPBE relaxation (4 atoms, 3,456 k-points, 4 steps): 27 s on 4 vCPUs (Intel Xeon)"}], "GGAs with dispersion forces": [{"method": "BEEF-vdW", "program": "VASP 6.6.1", "values": {"volume": 17.69, "a": 4.136}, "minus_measured": {"volume": 0.98, "a": 0.078}, "volume_above_measured_percent": 5.9}, {"method": "optB86b-vdW", "program": "VASP 6.6.1", "values": {"volume": 16.96, "a": 4.078}, "minus_measured": {"volume": 0.25, "a": 0.02}, "volume_above_measured_percent": 1.5}, {"method": "optB88-vdW", "program": "VASP 6.6.1", "values": {"volume": 17.36, "a": 4.111}, "minus_measured": {"volume": 0.65, "a": 0.053}, "volume_above_measured_percent": 3.9}, {"method": "PBE+D3", "program": "our DFT code", "values": {"volume": 16.72, "a": 4.059}, "minus_measured": {"volume": 0.01, "a": 0.001}, "volume_above_measured_percent": 0.1, "vCPU_hours": 0.074, "longest_run": "Our DFT code, PBE+D3 relaxation (4 atoms, 3,456 k-points, 4 steps): 24 s on 4 vCPUs (Intel Xeon)"}, {"method": "rev-vdW-DF2", "program": "VASP 6.6.1", "values": {"volume": 17.0, "a": 4.082}, "minus_measured": {"volume": 0.29, "a": 0.024}, "volume_above_measured_percent": 1.8}, {"method": "revPBE+D3", "program": "our DFT code", "values": {"volume": 16.47, "a": 4.039}, "minus_measured": {"volume": -0.24, "a": -0.019}, "volume_above_measured_percent": -1.4, "vCPU_hours": 0.11, "longest_run": "Our DFT code, revPBE+D3 relaxation (4 atoms, 3,456 k-points, 4 steps): 48 s on 4 vCPUs (Intel Xeon)"}, {"method": "rVV10", "program": "VASP 6.6.1", "values": {"volume": 17.93, "a": 4.155}, "minus_measured": {"volume": 1.22, "a": 0.097}, "volume_above_measured_percent": 7.3}, {"method": "vdW-DF-cx", "program": "VASP 6.6.1", "values": {"volume": 16.69, "a": 4.057}, "minus_measured": {"volume": -0.02, "a": -0.001}, "volume_above_measured_percent": -0.1}, {"method": "vdW-DF2", "program": "VASP 6.6.1", "values": {"volume": 19.19, "a": 4.25}, "minus_measured": {"volume": 2.48, "a": 0.192}, "volume_above_measured_percent": 14.8}, {"method": "vdW-DF3-opt2", "program": "VASP 6.6.1", "values": {"volume": 16.94, "a": 4.077}, "minus_measured": {"volume": 0.23, "a": 0.019}, "volume_above_measured_percent": 1.4}], "meta-GGAs": [{"method": "LAK", "program": "VASP 6.6.1", "values": {"volume": 17.8, "a": 4.145}, "minus_measured": {"volume": 1.09, "a": 0.087}, "volume_above_measured_percent": 6.5}, {"method": "MS2", "program": "VASP 6.6.1", "values": {"volume": 16.46, "a": 4.038}, "minus_measured": {"volume": -0.25, "a": -0.02}, "volume_above_measured_percent": -1.5}, {"method": "OFR2", "program": "VASP 6.6.1", "values": {"volume": 16.68, "a": 4.056}, "minus_measured": {"volume": -0.03, "a": -0.002}, "volume_above_measured_percent": -0.2}, {"method": "revTPSS", "program": "VASP 6.6.1", "values": {"volume": 16.59, "a": 4.049}, "minus_measured": {"volume": -0.12, "a": -0.009}, "volume_above_measured_percent": -0.7}, {"method": "r²SCAN", "program": "our DFT code", "values": {"volume": 16.93, "a": 4.076}, "minus_measured": {"volume": 0.22, "a": 0.018}, "volume_above_measured_percent": 1.3}, {"method": "r²SCAN", "program": "VASP 6.6.1", "values": {"volume": 16.96, "a": 4.079}, "minus_measured": {"volume": 0.25, "a": 0.021}, "volume_above_measured_percent": 1.5}, {"method": "r²SCAN+D3", "program": "our DFT code", "values": {"volume": 16.67, "a": 4.055}, "minus_measured": {"volume": -0.04, "a": -0.003}, "volume_above_measured_percent": -0.2, "vCPU_hours": 0.11, "longest_run": "Our DFT code, r²SCAN+D3 relaxation (4 atoms, 3,456 k-points, 4 steps): 43 s on 4 vCPUs (Intel Xeon)"}, {"method": "r²SCAN+D4", "program": "our DFT code", "values": {"volume": 16.78, "a": 4.064}, "minus_measured": {"volume": 0.07, "a": 0.006}, "volume_above_measured_percent": 0.5, "vCPU_hours": 0.11, "longest_run": "Our DFT code, r²SCAN+D4 relaxation (4 atoms, 3,456 k-points, 4 steps): 45 s on 4 vCPUs (Intel Xeon)"}, {"method": "r²SCAN+rVV10", "program": "our DFT code", "values": {"volume": 16.7, "a": 4.058}, "minus_measured": {"volume": -0.01, "a": 0.0}, "volume_above_measured_percent": 0.0}, {"method": "SCAN", "program": "VASP 6.6.1", "values": {"volume": 16.5, "a": 4.041}, "minus_measured": {"volume": -0.21, "a": -0.017}, "volume_above_measured_percent": -1.3}], "hybrid functionals": [{"method": "B3LYP", "program": "our DFT code", "values": {"volume": 17.83, "a": 4.147}, "minus_measured": {"volume": 1.12, "a": 0.089}, "volume_above_measured_percent": 6.8, "vCPU_hours": 2.0, "longest_run": "Our DFT code, B3LYP relaxation (4 atoms, 500 k-points, 6 steps): 3.5 min on 16 vCPUs (Intel Xeon)"}, {"method": "HSE06", "program": "our DFT code", "values": {"volume": 16.84, "a": 4.069}, "minus_measured": {"volume": 0.13, "a": 0.011}, "volume_above_measured_percent": 0.8, "vCPU_hours": 1.3, "longest_run": "Our DFT code, HSE06 single point (4 atoms, 500 k-points, spin-polarised): 77 s on 16 vCPUs (Intel Xeon)"}, {"method": "HSE06+D3", "program": "our DFT code", "values": {"volume": 16.05, "a": 4.004}, "minus_measured": {"volume": -0.66, "a": -0.054}, "volume_above_measured_percent": -3.9, "vCPU_hours": 1.4, "longest_run": "Our DFT code, HSE06+D3 single point (4 atoms, 500 k-points, spin-polarised): 1.7 min on 16 vCPUs (Intel Xeon)"}, {"method": "HSEsol", "program": "our DFT code", "values": {"volume": 16.37, "a": 4.031}, "minus_measured": {"volume": -0.34, "a": -0.027}, "volume_above_measured_percent": -2.0, "vCPU_hours": 1.8, "longest_run": "Our DFT code, HSEsol relaxation (4 atoms, 500 k-points, 5 steps): 2.6 min on 16 vCPUs (Intel Xeon)"}, {"method": "PBE0", "program": "our DFT code", "values": {"volume": 16.85, "a": 4.07}, "minus_measured": {"volume": 0.14, "a": 0.012}, "volume_above_measured_percent": 0.9, "vCPU_hours": 2.4, "longest_run": "Our DFT code, PBE0 single point (4 atoms, 500 k-points, spin-polarised): 3.3 min on 16 vCPUs (Intel Xeon)"}, {"method": "r²SCAN0", "program": "our DFT code", "values": {"volume": 16.64, "a": 4.052}, "minus_measured": {"volume": -0.07, "a": -0.006}, "volume_above_measured_percent": -0.4, "vCPU_hours": 1.4, "longest_run": "Our DFT code, r²SCAN0 relaxation (4 atoms, 500 k-points, 5 steps): 1.9 min on 16 vCPUs (AMD EPYC)"}, {"method": "r²SCANh", "program": "our DFT code", "values": {"volume": 16.8, "a": 4.066}, "minus_measured": {"volume": 0.09, "a": 0.008}, "volume_above_measured_percent": 0.6, "vCPU_hours": 1.6, "longest_run": "Our DFT code, r²SCANh single point (4 atoms, 500 k-points, spin-polarised): 1.9 min on 16 vCPUs (Intel Xeon)"}]}, "without_a_value": [{"methods": ["HSE06 in VASP"], "why": "Our set-up doesn't run it."}, {"methods": ["r²SCAN in ABINIT"], "why": "Our set-up doesn't run it."}, {"methods": ["r²SCAN-L in VASP"], "why": "Our set-up doesn't run it."}]}